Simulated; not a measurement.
{"formula": "PdPb2", "space_group": "I4/mcm", "property": "sound and Debye temperature", "units": {"Debye temperature": "K"}, "notes": ["The starting structure is a measured one from the Crystallography Open Database, with 6 atoms in the primitive cell.", "A method without structure_from relaxed the crystal itself. Its time sums all of its runs on this crystal, with any search of magnetic orders. A method with structure_from starts from that ground state, whose runs its time leaves out, and so does one with relaxed_again_from, which then relaxes the crystal by its own method. Runs on elements and free atoms, which many crystals share, are mostly left out too. Machines differ, so like runs' times can differ severalfold. K-points are counted before symmetry."], "notes_on_several_methods": [{"methods": ["B3LYP, from the polycrystal's moduli", "HSE06+D3, from the polycrystal's moduli", "HSE06, from the polycrystal's moduli", "HSEsol, from the polycrystal's moduli", "r²SCANh, from the polycrystal's moduli"], "note": "Those differ slightly, which adds to the error of any difference between the runs, and can by itself fail a check."}], "measured": [{"quantity": "Debye temperature", "value": 152, "conditions": "from the low-temperature heat capacity, on a single crystal", "source": "Arushi et al., arXiv:2103.06591, 2021"}], "calculated": {"the local density approximation": [{"method": "LDA, from the elastic constants", "program": "our DFT code", "structure_from": "LDA", "calculation": "Christoffel's equation for sound", "values": {"Debye temperature": 161}, "minus_measured": {"Debye temperature": 9}, "vCPU_hours": 0.44, "longest_run": "Our DFT code, LDA relaxation in a fixed cell for the elastic constants (6 atoms, 12×12×12 k-mesh, 5 steps): 37 s on 16 vCPUs (AMD EPYC)"}], "GGAs": [{"method": "AM05, from the elastic constants", "program": "VASP 6.6.1", "structure_from": "AM05", "calculation": "Christoffel's equation for sound", "values": {"Debye temperature": 156}, "minus_measured": {"Debye temperature": 4}}, {"method": "BLYP, from the elastic constants", "program": "our DFT code", "structure_from": "BLYP", "calculation": "Christoffel's equation for sound", "values": {"Debye temperature": 97.6}, "minus_measured": {"Debye temperature": -54.4}, "vCPU_hours": 0.52, "longest_run": "Our DFT code, BLYP relaxation in a fixed cell for the elastic constants (6 atoms, 12×12×12 k-mesh, 5 steps): 58 s on 16 vCPUs (AMD EPYC)"}, {"method": "PBE, from the elastic constants", "program": "our DFT code", "structure_from": "PBE", "calculation": "Christoffel's equation for sound", "values": {"Debye temperature": 137}, "minus_measured": {"Debye temperature": -15}, "vCPU_hours": 0.38, "longest_run": "Our DFT code, PBE relaxation in a fixed cell for the elastic constants (6 atoms, 12×12×12 k-mesh, 4 steps): 29 s on 16 vCPUs (AMD EPYC)"}, {"method": "PBEsol, from the elastic constants", "program": "our DFT code", "structure_from": "PBEsol", "calculation": "Christoffel's equation for sound", "values": {"Debye temperature": 156}, "minus_measured": {"Debye temperature": 4}, "vCPU_hours": 0.52, "longest_run": "Our DFT code, PBEsol relaxation in a fixed cell for the elastic constants (6 atoms, 12×12×12 k-mesh, 4 steps): 61 s on 16 vCPUs (Intel Xeon)"}, {"method": "revPBE, from the elastic constants", "program": "our DFT code", "structure_from": "revPBE", "calculation": "Christoffel's equation for sound", "values": {"Debye temperature": 130}, "minus_measured": {"Debye temperature": -22}, "vCPU_hours": 0.46, "longest_run": "Our DFT code, revPBE relaxation in a fixed cell for the elastic constants (6 atoms, 12×12×12 k-mesh, 5 steps): 36 s on 16 vCPUs (AMD EPYC)"}, {"method": "RPBE, from the elastic constants", "program": "our DFT code", "structure_from": "RPBE", "calculation": "Christoffel's equation for sound", "values": {"Debye temperature": 126}, "minus_measured": {"Debye temperature": -26}, "vCPU_hours": 0.38, "longest_run": "Our DFT code, RPBE relaxation in a fixed cell for the elastic constants (6 atoms, 12×12×12 k-mesh, 4 steps): 27 s on 16 vCPUs (AMD EPYC)"}], "GGAs with dispersion forces": [{"method": "BEEF-vdW, from the elastic constants", "program": "VASP 6.6.1", "structure_from": "BEEF-vdW", "calculation": "Christoffel's equation for sound", "values": {"Debye temperature": 129}, "minus_measured": {"Debye temperature": -23}}, {"method": "optB86b-vdW, from the elastic constants", "program": "VASP 6.6.1", "structure_from": "optB86b-vdW", "calculation": "Christoffel's equation for sound", "values": {"Debye temperature": 148}, "minus_measured": {"Debye temperature": -4}}, {"method": "optB88-vdW, from the elastic constants", "program": "VASP 6.6.1", "structure_from": "optB88-vdW", "calculation": "Christoffel's equation for sound", "values": {"Debye temperature": 135}, "minus_measured": {"Debye temperature": -17}}, {"method": "PBE+D3, from the elastic constants", "program": "our DFT code", "structure_from": "PBE+D3", "calculation": "Christoffel's equation for sound", "values": {"Debye temperature": 155}, "minus_measured": {"Debye temperature": 3}, "vCPU_hours": 0.38, "longest_run": "Our DFT code, PBE+D3 relaxation in a fixed cell for the elastic constants (6 atoms, 12×12×12 k-mesh, 4 steps): 27 s on 16 vCPUs (AMD EPYC)"}, {"method": "rev-vdW-DF2, from the elastic constants", "program": "VASP 6.6.1", "structure_from": "rev-vdW-DF2", "calculation": "Christoffel's equation for sound", "values": {"Debye temperature": 144}, "minus_measured": {"Debye temperature": -8}}, {"method": "revPBE+D3, from the elastic constants", "program": "our DFT code", "structure_from": "revPBE+D3", "calculation": "Christoffel's equation for sound", "values": {"Debye temperature": 164}, "minus_measured": {"Debye temperature": 12}, "vCPU_hours": 0.39, "longest_run": "Our DFT code, revPBE+D3 relaxation in a fixed cell for the elastic constants (6 atoms, 12×12×12 k-mesh, 5 steps): 36 s on 16 vCPUs (AMD EPYC)"}, {"method": "rVV10, from the elastic constants", "program": "VASP 6.6.1", "structure_from": "rVV10", "calculation": "Christoffel's equation for sound", "values": {"Debye temperature": 131}, "minus_measured": {"Debye temperature": -21}}, {"method": "vdW-DF-cx, from the elastic constants", "program": "VASP 6.6.1", "structure_from": "vdW-DF-cx", "calculation": "Christoffel's equation for sound", "values": {"Debye temperature": 155}, "minus_measured": {"Debye temperature": 3}}, {"method": "vdW-DF2, from the elastic constants", "program": "VASP 6.6.1", "structure_from": "vdW-DF2", "calculation": "Christoffel's equation for sound", "values": {"Debye temperature": 98.7}, "minus_measured": {"Debye temperature": -53.3}}, {"method": "vdW-DF3-opt2, from the elastic constants", "program": "VASP 6.6.1", "structure_from": "vdW-DF3-opt2", "calculation": "Christoffel's equation for sound", "values": {"Debye temperature": 146}, "minus_measured": {"Debye temperature": -6}}], "meta-GGAs": [{"method": "LAK, from the elastic constants", "program": "VASP 6.6.1", "structure_from": "LAK", "calculation": "Christoffel's equation for sound", "values": {"Debye temperature": 116}, "minus_measured": {"Debye temperature": -36}}, {"method": "MS2, from the elastic constants", "program": "VASP 6.6.1", "structure_from": "MS2", "calculation": "Christoffel's equation for sound", "values": {"Debye temperature": 161}, "minus_measured": {"Debye temperature": 9}}, {"method": "OFR2, from the elastic constants", "program": "VASP 6.6.1", "structure_from": "OFR2", "calculation": "Christoffel's equation for sound", "values": {"Debye temperature": 149}, "minus_measured": {"Debye temperature": -3}}, {"method": "revTPSS, from the elastic constants", "program": "VASP 6.6.1", "structure_from": "revTPSS", "calculation": "Christoffel's equation for sound", "values": {"Debye temperature": 166}, "minus_measured": {"Debye temperature": 14}}, {"method": "r²SCAN+D3, from the elastic constants", "program": "our DFT code", "structure_from": "r²SCAN+D3", "calculation": "Christoffel's equation for sound", "values": {"Debye temperature": 155}, "minus_measured": {"Debye temperature": 3}, "vCPU_hours": 0.98, "longest_run": "Our DFT code, r²SCAN+D3 relaxation in a fixed cell for the elastic constants (6 atoms, 12×12×12 k-mesh, 4 steps): 96 s on 16 vCPUs (Intel Xeon)"}, {"method": "r²SCAN+D4, from the elastic constants", "program": "our DFT code", "structure_from": "r²SCAN+D4", "calculation": "Christoffel's equation for sound", "values": {"Debye temperature": 151}, "minus_measured": {"Debye temperature": -1}, "vCPU_hours": 1.2, "longest_run": "Our DFT code, r²SCAN+D4 relaxation in a fixed cell for the elastic constants (6 atoms, 12×12×12 k-mesh, 5 steps): 2.0 min on 16 vCPUs (AMD EPYC)"}, {"method": "r²SCAN+rVV10, from the elastic constants", "program": "our DFT code", "structure_from": "r²SCAN+rVV10", "calculation": "Christoffel's equation for sound", "values": {"Debye temperature": 155}, "minus_measured": {"Debye temperature": 3}, "vCPU_hours": 1.0, "H100_GPU_hours": 0.0067, "longest_run": "Our DFT code, r²SCAN+rVV10 relaxation in a fixed cell for the elastic constants (6 atoms, 12×12×12 k-mesh, 3 steps): 4.6 min on 4 vCPUs (Intel Xeon Platinum 8259CL)"}, {"method": "r²SCAN, from the elastic constants", "program": "our DFT code", "structure_from": "r²SCAN", "calculation": "Christoffel's equation for sound", "values": {"Debye temperature": 145}, "minus_measured": {"Debye temperature": -7}, "vCPU_hours": 1.1, "longest_run": "Our DFT code, r²SCAN relaxation in a fixed cell for the elastic constants (6 atoms, 12×12×12 k-mesh, 5 steps): 2.0 min on 16 vCPUs (Intel Xeon)"}, {"method": "r²SCAN, from the elastic constants", "program": "VASP 6.6.1", "structure_from": "r²SCAN", "calculation": "Christoffel's equation for sound", "values": {"Debye temperature": 145}, "minus_measured": {"Debye temperature": -7}}, {"method": "SCAN, from the elastic constants", "program": "VASP 6.6.1", "structure_from": "SCAN", "calculation": "Christoffel's equation for sound", "values": {"Debye temperature": 145}, "minus_measured": {"Debye temperature": -7}}], "hybrid functionals": [{"method": "B3LYP, from the polycrystal's moduli", "program": "our DFT code", "structure_from": "B3LYP", "calculation": "small strains in a hybrid", "notes": ["Our DFT code strained the relaxed crystal in B3LYP. Its stresses are corrected for a coarse k-mesh by runs of r²SCAN.", "With unscreened exchange a metal's shear constants may be further off."], "values": {"Debye temperature": 106}, "minus_measured": {"Debye temperature": -46}, "vCPU_hours": 6.2, "longest_run": "Our DFT code, B3LYP relaxation in a fixed cell for the elastic constants (6 atoms, 5×5×5 k-mesh, 4 steps): 3.8 min on 16 vCPUs (AMD EPYC)", "notes_on_the_results": {"notes": ["With 216 k-points on the coarse mesh in place of 125, the bulk and shear moduli are 58.6 and 9.9 GPa, and single strains' stiffnesses move by up to 34%."]}}, {"method": "HSE06+D3, from the polycrystal's moduli", "program": "our DFT code", "structure_from": "HSE06+D3", "calculation": "small strains in HSE06", "notes": ["Our DFT code strained the relaxed crystal in HSE06+D3. Its stresses are corrected for a coarse k-mesh by runs of r²SCAN+rVV10."], "values": {"Debye temperature": 175}, "minus_measured": {"Debye temperature": 23}, "vCPU_hours": 5.2, "longest_run": "Our DFT code, HSE06+D3 relaxation in a fixed cell for the elastic constants (6 atoms, 5×5×5 k-mesh, 3 steps): 3.6 min on 16 vCPUs (AMD EPYC)", "notes_on_the_results": {"notes": ["With 216 k-points on the coarse mesh in place of 125, the bulk and shear moduli are 90.6 and 27.1 GPa, and single strains' stiffnesses move by up to 9%."]}}, {"method": "HSE06, from the polycrystal's moduli", "program": "our DFT code", "structure_from": "HSE06", "calculation": "small strains in HSE06", "notes": ["Our DFT code strained the relaxed crystal in HSE06. Its stresses are corrected for a coarse k-mesh by runs of r²SCAN."], "values": {"Debye temperature": 149}, "minus_measured": {"Debye temperature": -3}, "vCPU_hours": 6.1, "longest_run": "Our DFT code, HSE06 relaxation in a fixed cell for the elastic constants (6 atoms, 5×5×5 k-mesh, 5 steps): 3.3 min on 16 vCPUs (AMD EPYC)", "notes_on_the_results": {"notes": ["With 216 k-points on the coarse mesh in place of 125, the bulk and shear moduli are 73.0 and 19.0 GPa, and single strains' stiffnesses move by up to 10%."]}}, {"method": "HSEsol, from the polycrystal's moduli", "program": "our DFT code", "structure_from": "HSEsol", "calculation": "small strains in a hybrid", "notes": ["Our DFT code strained the relaxed crystal in HSEsol. Its stresses are corrected for a coarse k-mesh by runs of r²SCAN."], "values": {"Debye temperature": 160}, "minus_measured": {"Debye temperature": 8}, "vCPU_hours": 4.4, "longest_run": "Our DFT code, HSEsol relaxation in a fixed cell for the elastic constants (6 atoms, 5×5×5 k-mesh, 4 steps): 2.4 min on 16 vCPUs (AMD EPYC)", "notes_on_the_results": {"notes": ["With 216 k-points on the coarse mesh in place of 125, the bulk and shear moduli are 83.2 and 22.3 GPa, and single strains' stiffnesses move by up to 10%."]}}, {"method": "r²SCANh, from the polycrystal's moduli", "program": "our DFT code", "structure_from": "r²SCANh", "calculation": "small strains in a hybrid", "notes": ["Our DFT code strained the relaxed crystal in r²SCANh. Its stresses are corrected for a coarse k-mesh by runs of r²SCAN.", "With unscreened exchange a metal's shear constants may be further off."], "values": {"Debye temperature": 146}, "minus_measured": {"Debye temperature": -6}, "vCPU_hours": 6.3, "longest_run": "Our DFT code, r²SCANh relaxation in a fixed cell for the elastic constants (6 atoms, 5×5×5 k-mesh, 3 steps): 4.6 min on 16 vCPUs (Intel Xeon)", "notes_on_the_results": {"notes": ["With 216 k-points on the coarse mesh in place of 125, the bulk and shear moduli are 76.2 and 18.7 GPa, and single strains' stiffnesses move by up to 10%."]}}]}, "without_a_value": [{"methods": ["small strains in a hybrid, on PBE0 in our DFT code"], "why": "It ran, and gave no value of this that we count. Its report says: There are no reliable elastic constants in PBE0. The stiffness against some strain depends too strongly on the k-mesh."}, {"methods": ["small strains in a hybrid, on r²SCAN0 in our DFT code"], "why": "It ran, and gave no value of this that we count. Its report says: There are no reliable elastic constants in r²SCAN0. The stiffness against some strain depends too strongly on the k-mesh."}]}